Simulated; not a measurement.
{"formula": "PbWO4", "space_group": "I4_1/a", "property": "permittivity and refractive index", "units": {}, "notes": ["A static permittivity can change greatly with temperature where a phonon is soft.", "An index that is measured with visible or near-infrared light lies above its long-wavelength limit, and the more so the nearer the light is to the gap.", "The starting structure is a measured one from the Crystallography Open Database, with 12 atoms in the primitive cell.", "The ground states with a U are in PBE+U (U = 6.2 eV on W).", "A method without structure_from relaxed the crystal itself. Its time sums all of its runs on this crystal, with any search of magnetic orders. A method with structure_from starts from that ground state, whose runs its time leaves out, and so does one with relaxed_again_from, which then relaxes the crystal by its own method. Runs on elements and free atoms, which many crystals share, are mostly left out too. Machines differ, so like runs' times can differ severalfold. K-points are counted before symmetry."], "notes_on_several_methods": [{"methods": ["B3LYP", "HSE06", "HSE06+D3", "HSEsol", "PBE0", "r²SCAN0", "r²SCANh"], "note": "The force constants come from a coarser k-mesh than usual, and are corrected by the change that r²SCAN shows between the two."}], "caution": "Some of these results are doubtful; see the notes after them.", "measured": [{"quantity": "static permittivity in the basal plane", "value": 23.6, "conditions": "in the basal plane, at 297.5 K, on a single crystal", "source": "quoted by Young and Frederikse, Journal of Physical and Chemical Reference Data, 1973"}, {"quantity": "refractive index along c", "value": 2.163, "conditions": "for light of 632.8 nm polarised along c", "source": "quoted by Montalto et al., arXiv:1711.03403, 2017"}, {"quantity": "refractive index in the basal plane", "value": 2.234, "conditions": "for light of 632.8 nm polarised in the basal plane", "source": "quoted by Montalto et al., arXiv:1711.03403, 2017"}], "calculated": {"the local density approximation": [{"method": "LDA", "program": "our DFT code", "structure_from": "LDA", "calculation": "the dielectric response", "qualified_as": {"refractive index along c": "of the electrons alone, at long wavelengths; not at the measured wavelength", "refractive index in the basal plane": "of the electrons alone, at long wavelengths; not at the measured wavelength"}, "values": {"static permittivity in the basal plane": 19.4, "refractive index along c": 2.24, "refractive index in the basal plane": 2.33}, "minus_measured": {"static permittivity in the basal plane": -4.2}, "vCPU_hours": 0.63, "longest_run": "Our DFT code, LDA DFPT Γ-point phonons, permittivity and Born charges with their ground state (12 atoms, 75 k-points, 144-point k-mesh for the field's response in a reduced basis): 2.4 min on 16 vCPUs (Intel Xeon)"}], "GGAs": [{"method": "BLYP", "program": "our DFT code", "structure_from": "BLYP", "calculation": "the dielectric response", "qualified_as": {"refractive index along c": "of the electrons alone, at long wavelengths; not at the measured wavelength", "refractive index in the basal plane": "of the electrons alone, at long wavelengths; not at the measured wavelength"}, "values": {"static permittivity in the basal plane": 33.4, "refractive index along c": 2.09, "refractive index in the basal plane": 2.15}, "minus_measured": {"static permittivity in the basal plane": 9.8}, "vCPU_hours": 0.9, "longest_run": "Our DFT code, BLYP DFPT Γ-point phonons, permittivity and Born charges with their ground state (12 atoms, 4×4×4 k-mesh, 4×4×4 k-mesh for the field's response in a reduced basis): 3.4 min on 16 vCPUs (Intel Xeon)"}, {"method": "PBE", "program": "our DFT code", "structure_from": "PBE", "calculation": "the dielectric response", "qualified_as": {"refractive index along c": "of the electrons alone, at long wavelengths; not at the measured wavelength", "refractive index in the basal plane": "of the electrons alone, at long wavelengths; not at the measured wavelength"}, "values": {"static permittivity in the basal plane": 27.8, "refractive index along c": 2.13, "refractive index in the basal plane": 2.19}, "minus_measured": {"static permittivity in the basal plane": 4.2}, "vCPU_hours": 1.0, "longest_run": "Our DFT code, PBE DFPT Γ-point phonons with their ground state (12 atoms, 200 k-points): 2.9 min on 16 vCPUs (Intel Xeon)"}, {"method": "PBEsol", "program": "our DFT code", "structure_from": "PBEsol", "calculation": "the dielectric response", "qualified_as": {"refractive index along c": "of the electrons alone, at long wavelengths; not at the measured wavelength", "refractive index in the basal plane": "of the electrons alone, at long wavelengths; not at the measured wavelength"}, "values": {"static permittivity in the basal plane": 22.0, "refractive index along c": 2.2, "refractive index in the basal plane": 2.27}, "minus_measured": {"static permittivity in the basal plane": -1.6}, "vCPU_hours": 0.6, "longest_run": "Our DFT code, PBEsol DFPT Γ-point phonons, permittivity and Born charges with their ground state (12 atoms, 75 k-points, 144-point k-mesh for the field's response in a reduced basis): 2.2 min on 16 vCPUs (Intel Xeon)"}, {"method": "revPBE", "program": "our DFT code", "structure_from": "revPBE", "calculation": "the dielectric response", "qualified_as": {"refractive index along c": "of the electrons alone, at long wavelengths; not at the measured wavelength", "refractive index in the basal plane": "of the electrons alone, at long wavelengths; not at the measured wavelength"}, "values": {"static permittivity in the basal plane": 43.1, "refractive index along c": 2.09, "refractive index in the basal plane": 2.15}, "minus_measured": {"static permittivity in the basal plane": 19.5}, "vCPU_hours": 0.23, "longest_run": "Our DFT code, revPBE DFPT Γ-point phonons, permittivity and Born charges with their ground state (12 atoms, 4×4×4 k-mesh, 4×4×4 k-mesh for the field's response in a reduced basis): 52 s on 16 vCPUs (AMD EPYC)"}, {"method": "RPBE, of the electrons alone, at long wavelengths", "program": "our DFT code", "structure_from": "RPBE", "calculation": "the dielectric response", "qualified_as": {"refractive index along c": "not at the measured wavelength", "refractive index in the basal plane": "not at the measured wavelength"}, "values": {"refractive index along c": 2.08, "refractive index in the basal plane": 2.14}, "vCPU_hours": 0.33, "longest_run": "Our DFT code, RPBE DFPT Γ-point phonons, permittivity and Born charges with their ground state (12 atoms, 4×4×4 k-mesh, 4×4×4 k-mesh for the field's response in a reduced basis): 74 s on 16 vCPUs (Intel Xeon)"}], "GGAs with dispersion forces": [{"method": "PBE+D3", "program": "our DFT code", "structure_from": "PBE+D3", "calculation": "the dielectric response", "qualified_as": {"refractive index along c": "of the electrons alone, at long wavelengths; not at the measured wavelength", "refractive index in the basal plane": "of the electrons alone, at long wavelengths; not at the measured wavelength"}, "caution": "Some of these results are doubtful; see the notes after them.", "values": {"static permittivity in the basal plane": 22.0, "refractive index along c": 2.15, "refractive index in the basal plane": 2.22}, "minus_measured": {"static permittivity in the basal plane": -1.6}, "vCPU_hours": 0.35, "longest_run": "Our DFT code, PBE+D3 DFPT Γ-point phonons, permittivity and Born charges with their ground state (12 atoms, 75 k-points, 144-point k-mesh for the field's response in a reduced basis): 78 s on 16 vCPUs (Intel Xeon)"}], "meta-GGAs": [{"method": "r²SCAN", "program": "our DFT code", "structure_from": "r²SCAN", "calculation": "the dielectric response", "qualified_as": {"refractive index along c": "of the electrons alone, at long wavelengths; not at the measured wavelength", "refractive index in the basal plane": "of the electrons alone, at long wavelengths; not at the measured wavelength"}, "values": {"static permittivity in the basal plane": 22.7, "refractive index along c": 2.1, "refractive index in the basal plane": 2.16}, "minus_measured": {"static permittivity in the basal plane": -0.9}, "vCPU_hours": 0.6, "longest_run": "Our DFT code, r²SCAN DFPT Γ-point phonons, permittivity and Born charges with their ground state (12 atoms, 75 k-points, 144-point k-mesh for the field's response in a reduced basis, 672-point k-mesh for the sum of the electric susceptibility): 2.3 min on 16 vCPUs (AMD EPYC)"}, {"method": "r²SCAN", "program": "VASP 6.6.1", "structure_from": "r²SCAN", "calculation": "the dielectric response", "qualified_as": {"refractive index along c": "of the electrons alone, at long wavelengths; not at the measured wavelength", "refractive index in the basal plane": "of the electrons alone, at long wavelengths; not at the measured wavelength"}, "notes": ["VASP calculated the response to a field from finite fields, and the vibrations at Γ from displacements in r²SCAN, for the crystal as our DFT code relaxed it."], "values": {"static permittivity in the basal plane": 21.8, "refractive index along c": 2.09, "refractive index in the basal plane": 2.15}, "minus_measured": {"static permittivity in the basal plane": -1.8}}, {"method": "r²SCAN+D3", "program": "our DFT code", "structure_from": "r²SCAN+D3", "calculation": "the dielectric response", "qualified_as": {"refractive index along c": "of the electrons alone, at long wavelengths; not at the measured wavelength", "refractive index in the basal plane": "of the electrons alone, at long wavelengths; not at the measured wavelength"}, "caution": "Some of these results are doubtful; see the notes after them.", "values": {"static permittivity in the basal plane": 20.8, "refractive index along c": 2.11, "refractive index in the basal plane": 2.17}, "minus_measured": {"static permittivity in the basal plane": -2.8}, "vCPU_hours": 0.72, "longest_run": "Our DFT code, r²SCAN+D3 DFPT Γ-point phonons, permittivity and Born charges with their ground state (12 atoms, 75 k-points, 144-point k-mesh for the field's response in a reduced basis): 2.7 min on 16 vCPUs (Intel Xeon)"}, {"method": "r²SCAN+D4", "program": "our DFT code", "structure_from": "r²SCAN+D4", "calculation": "the dielectric response", "values": {"static permittivity in the basal plane": 22.6}, "minus_measured": {"static permittivity in the basal plane": -1.0}, "vCPU_hours": 1.4, "longest_run": "Our DFT code, r²SCAN DFPT permittivity and Born charges with their ground state (12 atoms, 75 k-points, 144-point k-mesh for the field's response in a reduced basis): 3.8 min on 16 vCPUs (Intel Xeon)", "time_is_shared_with": ["r²SCAN, of the electrons alone, at long wavelengths"]}, {"method": "r²SCAN+rVV10", "program": "our DFT code", "structure_from": "r²SCAN+rVV10", "calculation": "the dielectric response", "values": {"static permittivity in the basal plane": 19.9}, "minus_measured": {"static permittivity in the basal plane": -3.7}, "vCPU_hours": 2.0, "longest_run": "Our DFT code, r²SCAN DFPT permittivity and Born charges with their ground state (12 atoms, 75 k-points, 144-point k-mesh for the field's response in a reduced basis): 5.4 min on 16 vCPUs (Intel Xeon)", "time_is_shared_with": ["r²SCAN, of the electrons alone, at long wavelengths"]}, {"method": "r²SCAN, of the electrons alone, at long wavelengths", "program": "our DFT code", "structure_from": "r²SCAN+rVV10", "calculation": "the dielectric response", "qualified_as": {"refractive index along c": "not at the measured wavelength", "refractive index in the basal plane": "not at the measured wavelength"}, "values": {"refractive index along c": 2.11, "refractive index in the basal plane": 2.18}, "vCPU_hours": 2.0, "longest_run": "Our DFT code, r²SCAN DFPT permittivity and Born charges with their ground state (12 atoms, 75 k-points, 144-point k-mesh for the field's response in a reduced basis): 5.4 min on 16 vCPUs (Intel Xeon)", "time_is_shared_with": ["r²SCAN+rVV10"]}, {"method": "r²SCAN, of the electrons alone, at long wavelengths", "program": "our DFT code", "structure_from": "r²SCAN+D4", "calculation": "the dielectric response", "qualified_as": {"refractive index along c": "not at the measured wavelength", "refractive index in the basal plane": "not at the measured wavelength"}, "values": {"refractive index along c": 2.1, "refractive index in the basal plane": 2.16}, "vCPU_hours": 1.4, "longest_run": "Our DFT code, r²SCAN DFPT permittivity and Born charges with their ground state (12 atoms, 75 k-points, 144-point k-mesh for the field's response in a reduced basis): 3.8 min on 16 vCPUs (Intel Xeon)", "time_is_shared_with": ["r²SCAN+D4"]}], "functionals with a Hubbard U": [{"method": "PBE+U", "program": "our DFT code", "structure_from": "PBE+U", "calculation": "the dielectric response", "qualified_as": {"refractive index along c": "of the electrons alone, at long wavelengths; not at the measured wavelength", "refractive index in the basal plane": "of the electrons alone, at long wavelengths; not at the measured wavelength"}, "values": {"static permittivity in the basal plane": 27.5, "refractive index along c": 2.13, "refractive index in the basal plane": 2.19}, "minus_measured": {"static permittivity in the basal plane": 3.9}, "vCPU_hours": 0.32, "longest_run": "Our DFT code, PBE+U DFPT Γ-point phonons, permittivity and Born charges with their ground state (12 atoms, 4×4×4 k-mesh, 4×4×4 k-mesh for the field's response in a reduced basis): 73 s on 16 vCPUs (Intel Xeon)"}], "hybrid functionals": [{"method": "B3LYP", "program": "our DFT code", "structure_from": "B3LYP", "calculation": "the dielectric response", "qualified_as": {"refractive index along c": "of the electrons alone, at long wavelengths; not at the measured wavelength", "refractive index in the basal plane": "of the electrons alone, at long wavelengths; not at the measured wavelength"}, "caution": "Some of these results are doubtful; see the notes after them.", "values": {"static permittivity in the basal plane": 32.0, "refractive index along c": 2.01, "refractive index in the basal plane": 2.06}, "minus_measured": {"static permittivity in the basal plane": 8.4}, "vCPU_hours": 3.6, "longest_run": "Our DFT code, r²SCAN DFPT Γ-point phonons with their ground state (12 atoms, 4×4×4 k-mesh): 4.1 min on 16 vCPUs (Intel Xeon)"}, {"method": "HSE06", "program": "our DFT code", "structure_from": "HSE06", "calculation": "the dielectric response", "qualified_as": {"refractive index along c": "of the electrons alone, at long wavelengths; not at the measured wavelength", "refractive index in the basal plane": "of the electrons alone, at long wavelengths; not at the measured wavelength"}, "caution": "Some of these results are doubtful; see the notes after them.", "values": {"static permittivity in the basal plane": 29.2, "refractive index along c": 2.03, "refractive index in the basal plane": 2.08}, "minus_measured": {"static permittivity in the basal plane": 5.6}, "vCPU_hours": 3.4, "longest_run": "Our DFT code, HSE06 DFPT Γ-point phonons with their ground state (12 atoms, 3×3×3 k-mesh): 3.9 min on 16 vCPUs (AMD EPYC)"}, {"method": "HSE06+D3", "program": "our DFT code", "structure_from": "HSE06+D3", "calculation": "the dielectric response", "qualified_as": {"refractive index along c": "of the electrons alone, at long wavelengths; not at the measured wavelength", "refractive index in the basal plane": "of the electrons alone, at long wavelengths; not at the measured wavelength"}, "caution": "Some of these results are doubtful; see the notes after them.", "values": {"static permittivity in the basal plane": 21.0, "refractive index along c": 2.06, "refractive index in the basal plane": 2.11}, "minus_measured": {"static permittivity in the basal plane": -2.6}, "vCPU_hours": 4.8, "longest_run": "Our DFT code, HSE06+D3 DFPT Γ-point phonons with their ground state (12 atoms, 32 k-points): 8.4 min on 16 vCPUs (Intel Xeon)"}, {"method": "HSEsol", "program": "our DFT code", "structure_from": "HSEsol", "calculation": "the dielectric response", "qualified_as": {"refractive index along c": "of the electrons alone, at long wavelengths; not at the measured wavelength", "refractive index in the basal plane": "of the electrons alone, at long wavelengths; not at the measured wavelength"}, "caution": "Some of these results are doubtful; see the notes after them.", "values": {"static permittivity in the basal plane": 23.1, "refractive index along c": 2.07, "refractive index in the basal plane": 2.13}, "minus_measured": {"static permittivity in the basal plane": -0.5}, "vCPU_hours": 6.7, "longest_run": "Our DFT code, HSEsol DFPT Γ-point phonons with their ground state (12 atoms, 32 k-points): 19 min on 16 vCPUs (Intel Xeon)"}, {"method": "PBE0", "program": "our DFT code", "structure_from": "PBE0", "calculation": "the dielectric response", "qualified_as": {"refractive index along c": "of the electrons alone, at long wavelengths; not at the measured wavelength", "refractive index in the basal plane": "of the electrons alone, at long wavelengths; not at the measured wavelength"}, "caution": "Some of these results are doubtful; see the notes after them.", "values": {"static permittivity in the basal plane": 28.0, "refractive index along c": 2.03, "refractive index in the basal plane": 2.08}, "minus_measured": {"static permittivity in the basal plane": 4.4}, "vCPU_hours": 2.7, "longest_run": "Our DFT code, PBE0 DFPT Γ-point phonons with their ground state (12 atoms, 3×3×3 k-mesh): 4.3 min on 16 vCPUs (AMD EPYC)"}, {"method": "r²SCAN with independent particles and HSE06's gap, at 589 nm", "program": "our DFT code", "structure_from": "r²SCAN", "calculation": "an absorption spectrum", "qualified_as": {"refractive index": "a mean over directions; not at the measured wavelength"}, "values": {"refractive index": 2.23}, "vCPU_hours": 0.41, "longest_run": "Our DFT code, r²SCAN single point with independent-particle optics (12 atoms, 5×5×5 k-mesh, 49 empty bands): 93 s on 4 vCPUs (Intel Xeon)", "time_is_shared_with": ["r²SCAN with independent particles and HSE06's gap, at long wavelengths"]}, {"method": "r²SCAN with independent particles and HSE06's gap, at long wavelengths", "program": "our DFT code", "structure_from": "r²SCAN", "calculation": "an absorption spectrum", "qualified_as": {"refractive index": "a mean over directions; not at the measured wavelength"}, "values": {"refractive index": 2.17}, "vCPU_hours": 0.41, "longest_run": "Our DFT code, r²SCAN single point with independent-particle optics (12 atoms, 5×5×5 k-mesh, 49 empty bands): 93 s on 4 vCPUs (Intel Xeon)", "time_is_shared_with": ["r²SCAN with independent particles and HSE06's gap, at 589 nm"]}, {"method": "r²SCAN0", "program": "our DFT code", "structure_from": "r²SCAN0", "calculation": "the dielectric response", "qualified_as": {"refractive index along c": "of the electrons alone, at long wavelengths; not at the measured wavelength", "refractive index in the basal plane": "of the electrons alone, at long wavelengths; not at the measured wavelength"}, "caution": "Some of these results are doubtful; see the notes after them.", "values": {"static permittivity in the basal plane": 24.3, "refractive index along c": 2.01, "refractive index in the basal plane": 2.06}, "minus_measured": {"static permittivity in the basal plane": 0.7}, "vCPU_hours": 2.8, "longest_run": "Our DFT code, r²SCAN0 DFPT Γ-point phonons with their ground state (12 atoms, 3×3×3 k-mesh): 4.8 min on 16 vCPUs (AMD EPYC)"}, {"method": "r²SCANh", "program": "our DFT code", "structure_from": "r²SCANh", "calculation": "the dielectric response", "qualified_as": {"refractive index along c": "of the electrons alone, at long wavelengths; not at the measured wavelength", "refractive index in the basal plane": "of the electrons alone, at long wavelengths; not at the measured wavelength"}, "caution": "Some of these results are doubtful; see the notes after them.", "values": {"static permittivity in the basal plane": 23.4, "refractive index along c": 2.05, "refractive index in the basal plane": 2.11}, "minus_measured": {"static permittivity in the basal plane": -0.2}, "vCPU_hours": 5.2, "longest_run": "Our DFT code, r²SCANh DFPT Γ-point phonons with their ground state (12 atoms, 3×3×3 k-mesh): 14 min on 16 vCPUs (Intel Xeon)"}]}, "notes_on_the_results": {"notes_on_several_methods": [{"methods": ["PBE+D3", "revPBE+D3, of the electrons alone, at long wavelengths", "r²SCAN+D3", "HSE06+D3"], "note": "D3's coefficients change steeply with this crystal's size, which may have given it a false cell, energy, modulus or magnetic order."}, {"methods": ["B3LYP", "HSE06", "HSE06+D3", "HSEsol", "PBE0", "r²SCAN0", "r²SCANh"], "note": "The field's k-mesh was a little too coarse. So the response is corrected by two thirds of the change that r²SCAN shows from that mesh to a converged one, since HSE06's electronic permittivity changed by about that share in our tests."}]}}